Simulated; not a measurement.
{"formula": "TmFeO3", "space_group": "Pnma", "property": "magnetic order and moments", "units": {}, "notes": ["A real order can be non-collinear, or repeat over a longer distance than any of the few arrangements that are calculated.", "A calculated order is given here only by its sort, so an antiferromagnetic one may have another pattern than the measured one.", "The measured volume is a single paper's, mostly at room temperature, and other papers' can differ from it by 1 or 2%.", "The starting structure is a measured one from the Crystallography Open Database, with 20 atoms in the primitive cell.", "Our PAW files hold the 4f electrons of Tm in the core, as those of a trivalent ion, so its 4f moments and levels are left out unless a method treats that shell by name.", "The ground states with a U are in r²SCAN+U (U = 2.5 eV on Fe) and PBE+U (U = 3.5 eV on Fe).", "Each ground state has the lowest of a few collinear magnetic orders, which needn't be the real crystal's.", "A method without structure_from relaxed the crystal itself. Its time sums all of its runs on this crystal, with any search of magnetic orders. A method with structure_from starts from that ground state, whose runs its time leaves out, and so does one with relaxed_again_from, which then relaxes the crystal by its own method. Runs on elements and free atoms, which many crystals share, are mostly left out too. Machines differ, so like runs' times can differ severalfold. K-points are counted before symmetry."], "measured": [{"quantity": "magnetic order of Fe", "value": "antiferromagnetic", "conditions": "of the Fe moments, in a slightly canted G-type pattern, at 20 K, by neutron diffraction, on a single crystal", "source": "Tkachenko et al., arXiv:2502.17291, 2025"}], "calculated": {"the local density approximation": [{"method": "LDA, among collinear orders", "program": "dft", "notes": ["The ground state's runs didn't search the filling of the open d or f shell, so a state of lower energy, perhaps with a gap, may have been missed."], "values": {"magnetic order of Fe": "ferromagnetic"}, "volume_above_measured_percent": -14.4, "vCPU_hours": 14, "longest_run": "LDA relaxation (80 atoms, 48 k-points, spin-polarised, 6 steps): 14 min on 16 vCPUs (AMD EPYC)"}], "GGAs": [{"method": "BLYP, among collinear orders", "program": "dft", "values": {"magnetic order of Fe": "antiferromagnetic"}, "volume_above_measured_percent": 3.7, "vCPU_hours": 11, "longest_run": "BLYP relaxation (40 atoms, 48 k-points, spin-polarised, 22 steps): 5.9 min on 16 vCPUs (AMD EPYC)"}, {"method": "PBE, among collinear orders", "program": "dft", "values": {"magnetic order of Fe": "antiferromagnetic"}, "volume_above_measured_percent": 0.2, "vCPU_hours": 6.3, "longest_run": "PBE relaxation (20 atoms, 180 k-points, spin-polarised, 10 steps): 5.3 min on 16 vCPUs (Intel Xeon)"}, {"method": "PBEsol, among collinear orders", "program": "dft", "values": {"magnetic order of Fe": "antiferromagnetic"}, "volume_above_measured_percent": -4.1, "vCPU_hours": 15, "longest_run": "PBEsol single point (80 atoms, 24 k-points, spin-polarised, light settings): 12 min on 16 vCPUs (Intel Xeon)"}, {"method": "revPBE, among collinear orders", "program": "dft", "values": {"magnetic order of Fe": "antiferromagnetic"}, "volume_above_measured_percent": 2.6, "vCPU_hours": 3.8, "longest_run": "revPBE relaxation (20 atoms, 180 k-points, spin-polarised, 14 steps): 1.9 min on 16 vCPUs (AMD EPYC)"}, {"method": "RPBE, among collinear orders", "program": "dft", "values": {"magnetic order of Fe": "antiferromagnetic"}, "volume_above_measured_percent": 3.4, "vCPU_hours": 5.6, "longest_run": "RPBE relaxation (20 atoms, 200 k-points, spin-polarised, 16 steps): 4.2 min on 16 vCPUs (AMD EPYC)"}], "GGAs with dispersion forces": [{"method": "PBE+D3, among collinear orders", "program": "dft", "values": {"magnetic order of Fe": "antiferromagnetic"}, "volume_above_measured_percent": -1.6, "vCPU_hours": 11, "longest_run": "PBE+D3 relaxation (20 atoms, 200 k-points, spin-polarised, 14 steps): 16 min on 16 vCPUs (Intel Xeon)"}, {"method": "revPBE+D3, among collinear orders", "program": "dft", "values": {"magnetic order of Fe": "antiferromagnetic"}, "volume_above_measured_percent": -1.1, "vCPU_hours": 7.2, "longest_run": "revPBE+D3 relaxation (20 atoms, 200 k-points, spin-polarised, 14 steps): 6.5 min on 16 vCPUs (AMD EPYC)"}], "meta-GGAs": [{"method": "r²SCAN+D3, among collinear orders", "program": "dft", "values": {"magnetic order of Fe": "antiferromagnetic"}, "volume_above_measured_percent": -2.8, "vCPU_hours": 1.9, "longest_run": "r²SCAN+D3 single point (40 atoms, 36 k-points, spin-polarised, light settings): 56 s on 16 vCPUs (Intel Xeon)"}, {"method": "r²SCAN+D4, among collinear orders", "program": "dft", "values": {"magnetic order of Fe": "antiferromagnetic"}, "volume_above_measured_percent": -2.6, "vCPU_hours": 2.2, "longest_run": "r²SCAN+D4 single point with band energies (20 atoms, 200 k-points, bands at 101 k-points, spin-polarised): 65 s on 16 vCPUs (Intel Xeon)"}, {"method": "r²SCAN+rVV10, among collinear orders", "program": "dft", "values": {"magnetic order of Fe": "antiferromagnetic"}, "volume_above_measured_percent": -2.9, "vCPU_hours": 1.9, "longest_run": "r²SCAN+rVV10 single point (40 atoms, 32 k-points, spin-polarised, light settings): 56 s on 16 vCPUs (Intel Xeon)"}, {"method": "r²SCAN, among collinear orders", "program": "dft", "values": {"magnetic order of Fe": "antiferromagnetic"}, "volume_above_measured_percent": -2.0, "vCPU_hours": 2.2, "longest_run": "r²SCAN single point (40 atoms, 32 k-points, spin-polarised, light settings): 69 s on 16 vCPUs (Intel Xeon)"}], "functionals with a Hubbard U": [{"method": "PBE+U, among collinear orders", "program": "dft", "values": {"magnetic order of Fe": "antiferromagnetic"}, "volume_above_measured_percent": 1.7, "vCPU_hours": 3.5, "longest_run": "PBE+U relaxation (20 atoms, 54 k-points, spin-polarised, 18 steps): 4.5 min on 16 vCPUs (Intel Xeon)"}, {"method": "r²SCAN+U, among collinear orders", "program": "dft", "values": {"magnetic order of Fe": "antiferromagnetic"}, "volume_above_measured_percent": -1.3, "vCPU_hours": 1.8, "longest_run": "r²SCAN+U single point (40 atoms, 18 k-points, spin-polarised, light settings): 61 s on 4 vCPUs (AMD EPYC)"}], "hybrid functionals": [{"method": "B3LYP, among a few collinear orders from r²SCAN's search", "program": "dft", "values": {"magnetic order of Fe": "antiferromagnetic"}, "volume_above_measured_percent": 1.1, "vCPU_hours": 9.5, "longest_run": "B3LYP relaxation (20 atoms, 24 k-points, spin-polarised, 7 steps): 9.5 min on 16 vCPUs (AMD EPYC)"}, {"method": "HSE06+D3, among a few collinear orders from r²SCAN's search", "program": "dft", "values": {"magnetic order of Fe": "antiferromagnetic"}, "volume_above_measured_percent": -3.7, "vCPU_hours": 11, "longest_run": "HSE06+D3 relaxation (20 atoms, 24 k-points, spin-polarised, 5 steps): 9.8 min on 16 vCPUs (AMD EPYC)"}, {"method": "HSE06, among a few collinear orders from r²SCAN's search", "program": "dft", "values": {"magnetic order of Fe": "antiferromagnetic"}, "volume_above_measured_percent": -1.7, "vCPU_hours": 10, "longest_run": "HSE06 relaxation (20 atoms, 24 k-points, spin-polarised, 5 steps): 11 min on 16 vCPUs (AMD EPYC)"}, {"method": "HSEsol, among a few collinear orders from r²SCAN's search", "program": "dft", "values": {"magnetic order of Fe": "antiferromagnetic"}, "volume_above_measured_percent": -4.2, "vCPU_hours": 9.5, "longest_run": "HSEsol relaxation (20 atoms, 24 k-points, spin-polarised, 6 steps): 8.7 min on 16 vCPUs (AMD EPYC)"}, {"method": "PBE0, among a few collinear orders from r²SCAN's search", "program": "dft", "values": {"magnetic order of Fe": "antiferromagnetic"}, "volume_above_measured_percent": -1.7, "vCPU_hours": 9.6, "longest_run": "PBE0 relaxation (20 atoms, 24 k-points, spin-polarised, 5 steps): 8.4 min on 16 vCPUs (Intel Xeon)"}, {"method": "r²SCAN0, among a few collinear orders from r²SCAN's search", "program": "dft", "values": {"magnetic order of Fe": "antiferromagnetic"}, "volume_above_measured_percent": -3.0, "vCPU_hours": 9.7, "longest_run": "r²SCAN0 relaxation (20 atoms, 24 k-points, spin-polarised, 5 steps): 9.3 min on 16 vCPUs (AMD EPYC)"}, {"method": "r²SCANh, among a few collinear orders from r²SCAN's search", "program": "dft", "values": {"magnetic order of Fe": "antiferromagnetic"}, "volume_above_measured_percent": -2.4, "vCPU_hours": 8.2, "longest_run": "r²SCANh relaxation (20 atoms, 24 k-points, spin-polarised, 4 steps): 6.0 min on 16 vCPUs (Intel Xeon)"}]}}